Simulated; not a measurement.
{"formula": "EuCd2P2", "space_group": "P-3m1", "property": "valence of the f ion", "units": {}, "notes": ["The starting structure is a calculated one from the Materials Project, with 5 atoms in the primitive cell.", "Each ground state has the lowest of a few collinear magnetic orders, which needn't be the real crystal's.", "A method without structure_from relaxed the crystal itself. Its time sums all of its runs on this crystal, with any search of magnetic orders. A method with structure_from starts from that ground state, whose runs its time leaves out, and so does one with relaxed_again_from, which then relaxes the crystal by its own method. Runs on elements and free atoms, which many crystals share, are mostly left out too. Machines differ, so like runs' times can differ severalfold. K-points are counted before symmetry."], "measured": [{"quantity": "valence of the f ion", "value": 2, "conditions": "around the Néel temperature, by x-ray absorption, on a powder", "source": "Wang et al., Advanced Materials, 2021"}], "calculated": {"DMFT and its relatives": [{"method": "Hubbard-I limit", "program": "Elk 10.2.4; Quantum ESPRESSO 7.5 for the free ion's tabulated level and orbital", "structure_from": "r²SCAN", "calculation": "the Hubbard-I limit", "magnetic_order_of_its_ground_state": "ferromagnetic, undecided", "values": {"valence of the f ion": 2.0}, "minus_measured": {"valence of the f ion": 0.0}, "vCPU_hours": 0.21, "longest_run": "Elk, PBEsol all-electron ground state with f electrons in the core (5 atoms): 28 s on 16 vCPUs (AMD EPYC)", "notes_on_the_results": {"notes": ["Since the other bands' true gap is wider, the smallest is probably that from 4f to the empty bands, here 1.4 eV."]}}]}}